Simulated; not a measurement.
{"formula": "Cr5Si3", "space_group": "I4/mcm", "property": "cell", "units": {"volume": "Å³ per atom", "a": "Å", "c": "Å"}, "notes": ["The measured volume is a single paper's, mostly at room temperature, and other papers' can differ from it by 1 or 2%.", "A calculated cell leaves out zero-point and thermal expansion, unless its method names them.", "The starting structure is a measured one from the Crystallography Open Database, with 16 atoms in the primitive cell.", "Each ground state has the lowest of a few collinear magnetic orders, which needn't be the real crystal's.", "A method without structure_from relaxed the crystal itself. Its time sums all of its runs on this crystal, with any search of magnetic orders. A method with structure_from starts from that ground state, whose runs its time leaves out, and so does one with relaxed_again_from, which then relaxes the crystal by its own method. Runs on elements and free atoms, which many crystals share, are mostly left out too. Machines differ, so like runs' times can differ severalfold. K-points are counted before symmetry."], "measured": [{"quantity": "volume", "value": 12.18, "conditions": "at an unlisted temperature", "source": "Dauben et al., Journal of Physical Chemistry 60, 443, 1956; COD 1527284"}, {"quantity": "a", "value": 9.17, "conditions": "at an unlisted temperature", "source": "Dauben et al., Journal of Physical Chemistry 60, 443, 1956; COD 1527284"}, {"quantity": "c", "value": 4.636, "conditions": "at an unlisted temperature", "source": "Dauben et al., Journal of Physical Chemistry 60, 443, 1956; COD 1527284"}], "calculated": {"learned potentials": [{"method": "MACE-MPA-0 (a learned potential that was trained on PBE), at its own relaxed structure and not DFT's", "program": "UPET 0.3.1; MACE 0.3.16; ASE 3.30", "calculation": "a look by learned potentials", "values": {"volume": 11.71}, "minus_measured": {"volume": -0.47}, "vCPU_hours": 0.35, "longest_run": "The learned potentials MACE-MPA-0, PET-MAD, PET-OMat and PET-OMATPES, relaxation in each (22 atoms): 37 s on 4 vCPUs (AMD EPYC)", "time_is_shared_with": ["PET-OMATPES", "PET-OMat"]}, {"method": "PET-OMat (a learned potential that was trained on PBE), at its own relaxed structure and not DFT's", "program": "UPET 0.3.1; MACE 0.3.16; ASE 3.30", "calculation": "a look by learned potentials", "values": {"volume": 11.77}, "minus_measured": {"volume": -0.41}, "vCPU_hours": 0.35, "longest_run": "The learned potentials MACE-MPA-0, PET-MAD, PET-OMat and PET-OMATPES, relaxation in each (22 atoms): 37 s on 4 vCPUs (AMD EPYC)", "time_is_shared_with": ["PET-OMATPES", "MACE-MPA-0"]}, {"method": "PET-OMATPES (a learned potential that was trained on r²SCAN), at its own relaxed structure and not DFT's", "program": "UPET 0.3.1; MACE 0.3.16; ASE 3.30", "calculation": "a look by learned potentials", "values": {"volume": 11.52}, "minus_measured": {"volume": -0.66}, "vCPU_hours": 0.35, "longest_run": "The learned potentials MACE-MPA-0, PET-MAD, PET-OMat and PET-OMATPES, relaxation in each (22 atoms): 37 s on 4 vCPUs (AMD EPYC)", "time_is_shared_with": ["PET-OMat", "MACE-MPA-0"]}], "the local density approximation": [{"method": "LDA", "program": "our DFT code", "values": {"volume": 11.15, "a": 8.913, "c": 4.491}, "minus_measured": {"volume": -1.03, "a": -0.257, "c": -0.145}, "volume_above_measured_percent": -8.5, "magnetic_order": "none", "vCPU_hours": 0.85, "longest_run": "Our DFT code, LDA single point (32 atoms, 90 k-points, spin-polarised, light settings): 47 s on 4 vCPUs (AMD EPYC)"}], "GGAs": [{"method": "AM05", "program": "VASP 6.6.1", "values": {"volume": 11.39, "a": 8.976, "c": 4.522}, "minus_measured": {"volume": -0.79, "a": -0.194, "c": -0.114}, "volume_above_measured_percent": -6.5, "magnetic_order": "none"}, {"method": "BLYP", "program": "our DFT code", "values": {"volume": 12.23, "a": 9.175, "c": 4.648}, "minus_measured": {"volume": 0.05, "a": 0.005, "c": 0.012}, "volume_above_measured_percent": 0.4, "magnetic_order": "none", "vCPU_hours": 2.2, "longest_run": "Our DFT code, BLYP single point (32 atoms, 80 k-points, spin-polarised, light settings): 3.2 min on 4 vCPUs (Intel Xeon)"}, {"method": "PBE", "program": "VASP 6.6.1", "values": {"volume": 11.78, "a": 9.072, "c": 4.581}, "minus_measured": {"volume": -0.4, "a": -0.098, "c": -0.055}, "volume_above_measured_percent": -3.3, "magnetic_order": "none"}, {"method": "PBE", "program": "our DFT code", "values": {"volume": 11.77, "a": 9.07, "c": 4.58}, "minus_measured": {"volume": -0.41, "a": -0.1, "c": -0.056}, "volume_above_measured_percent": -3.3, "magnetic_order": "none", "vCPU_hours": 2.7, "longest_run": "Our DFT code, PBE single point (32 atoms, 80 k-points, spin-polarised, light settings): 2.9 min on 4 vCPUs (Intel Xeon)"}, {"method": "PBEsol", "program": "our DFT code", "values": {"volume": 11.43, "a": 8.984, "c": 4.53}, "minus_measured": {"volume": -0.75, "a": -0.186, "c": -0.106}, "volume_above_measured_percent": -6.2, "magnetic_order": "none", "vCPU_hours": 1.5, "longest_run": "Our DFT code, PBEsol single point (32 atoms, 80 k-points, spin-polarised, light settings): 87 s on 4 vCPUs (Intel Xeon)"}, {"method": "PBEsol", "program": "VASP 6.6.1", "values": {"volume": 11.44, "a": 8.988, "c": 4.532}, "minus_measured": {"volume": -0.74, "a": -0.182, "c": -0.104}, "volume_above_measured_percent": -6.1, "magnetic_order": "none"}, {"method": "revPBE", "program": "our DFT code", "values": {"volume": 11.94, "a": 9.11, "c": 4.602}, "minus_measured": {"volume": -0.24, "a": -0.06, "c": -0.034}, "volume_above_measured_percent": -2.0, "magnetic_order": "none", "vCPU_hours": 5.7, "longest_run": "Our DFT code, revPBE single point (16 atoms, 160 k-points, spin-polarised, light settings): 3.2 min on 4 vCPUs (Intel Xeon)"}, {"method": "RPBE", "program": "our DFT code", "values": {"volume": 12.0, "a": 9.125, "c": 4.611}, "minus_measured": {"volume": -0.18, "a": -0.045, "c": -0.025}, "volume_above_measured_percent": -1.5, "magnetic_order": "antiferromagnetic, undecided", "vCPU_hours": 1.5, "longest_run": "Our DFT code, RPBE single point (32 atoms, 80 k-points, spin-polarised, light settings): 66 s on 4 vCPUs (AMD EPYC)"}], "GGAs with dispersion forces": [{"method": "BEEF-vdW", "program": "VASP 6.6.1", "values": {"volume": 11.78, "a": 9.076, "c": 4.576}, "minus_measured": {"volume": -0.4, "a": -0.094, "c": -0.06}, "volume_above_measured_percent": -3.3, "magnetic_order": "none"}, {"method": "optB86b-vdW", "program": "VASP 6.6.1", "values": {"volume": 11.63, "a": 9.037, "c": 4.557}, "minus_measured": {"volume": -0.55, "a": -0.133, "c": -0.079}, "volume_above_measured_percent": -4.5, "magnetic_order": "none"}, {"method": "optB88-vdW", "program": "VASP 6.6.1", "values": {"volume": 11.79, "a": 9.076, "c": 4.582}, "minus_measured": {"volume": -0.39, "a": -0.094, "c": -0.054}, "volume_above_measured_percent": -3.2, "magnetic_order": "none"}, {"method": "PBE+D3", "program": "our DFT code", "values": {"volume": 11.41, "a": 8.981, "c": 4.527}, "minus_measured": {"volume": -0.77, "a": -0.189, "c": -0.109}, "volume_above_measured_percent": -6.3, "magnetic_order": "none", "vCPU_hours": 2.1, "longest_run": "Our DFT code, PBE+D3 single point (32 atoms, 80 k-points, spin-polarised, light settings): 3.0 min on 4 vCPUs (Intel Xeon)"}, {"method": "rev-vdW-DF2", "program": "VASP 6.6.1", "values": {"volume": 11.64, "a": 9.04, "c": 4.559}, "minus_measured": {"volume": -0.54, "a": -0.13, "c": -0.077}, "volume_above_measured_percent": -4.4, "magnetic_order": "none"}, {"method": "revPBE+D3", "program": "our DFT code", "values": {"volume": 11.22, "a": 8.935, "c": 4.499}, "minus_measured": {"volume": -0.96, "a": -0.235, "c": -0.137}, "volume_above_measured_percent": -7.9, "magnetic_order": "none", "vCPU_hours": 2.4, "longest_run": "Our DFT code, revPBE+D3 single point (32 atoms, 90 k-points, spin-polarised, light settings): 2.5 min on 4 vCPUs (Intel Xeon)"}, {"method": "rVV10", "program": "VASP 6.6.1", "values": {"volume": 11.88, "a": 9.099, "c": 4.593}, "minus_measured": {"volume": -0.3, "a": -0.071, "c": -0.043}, "volume_above_measured_percent": -2.5, "magnetic_order": "none"}, {"method": "vdW-DF-cx", "program": "VASP 6.6.1", "values": {"volume": 11.52, "a": 9.011, "c": 4.542}, "minus_measured": {"volume": -0.66, "a": -0.159, "c": -0.094}, "volume_above_measured_percent": -5.4, "magnetic_order": "none"}, {"method": "vdW-DF2", "program": "VASP 6.6.1", "values": {"volume": 12.36, "a": 9.211, "c": 4.66}, "minus_measured": {"volume": 0.18, "a": 0.041, "c": 0.024}, "volume_above_measured_percent": 1.4, "magnetic_order": "none"}, {"method": "vdW-DF3-opt2", "program": "VASP 6.6.1", "values": {"volume": 11.61, "a": 9.031, "c": 4.554}, "minus_measured": {"volume": -0.57, "a": -0.139, "c": -0.082}, "volume_above_measured_percent": -4.7, "magnetic_order": "none"}], "meta-GGAs": [{"method": "LAK", "program": "VASP 6.6.1", "values": {"volume": 12.88, "a": 9.346, "c": 4.719}, "minus_measured": {"volume": 0.7, "a": 0.176, "c": 0.083}, "volume_above_measured_percent": 5.7, "magnetic_order": "antiferromagnetic, undecided"}, {"method": "MS2", "program": "VASP 6.6.1", "notes": ["In our tests on magnetic metals, MS2's runs in VASP on one structure settled in states up to 0.17 eV per atom apart."], "values": {"volume": 11.99, "a": 9.105, "c": 4.627}, "minus_measured": {"volume": -0.19, "a": -0.065, "c": -0.009}, "volume_above_measured_percent": -1.6, "magnetic_order": "antiferromagnetic"}, {"method": "revTPSS", "program": "VASP 6.6.1", "values": {"volume": 11.47, "a": 9, "c": 4.531}, "minus_measured": {"volume": -0.71, "a": -0.17, "c": -0.105}, "volume_above_measured_percent": -5.9, "magnetic_order": "antiferromagnetic, undecided"}, {"method": "r²SCAN", "program": "our DFT code", "values": {"volume": 12.19, "a": 9.172, "c": 4.637}, "minus_measured": {"volume": 0.01, "a": 0.002, "c": 0.001}, "volume_above_measured_percent": 0.1, "magnetic_order": "antiferromagnetic", "vCPU_hours": 68, "H100_GPU_hours": 0.25, "longest_run": "Our DFT code, r²SCAN single point, with its SCF unconverged (16 atoms, 160 k-points, spin-polarised, light settings): 27 min on 4 vCPUs (Intel Xeon 6975P-C)"}, {"method": "r²SCAN", "program": "VASP 6.6.1", "values": {"volume": 12.21, "a": 9.175, "c": 4.64}, "minus_measured": {"volume": 0.03, "a": 0.005, "c": 0.004}, "volume_above_measured_percent": 0.2, "magnetic_order": "antiferromagnetic"}, {"method": "r²SCAN+D3", "program": "our DFT code", "values": {"volume": 11.99, "a": 9.133, "c": 4.6}, "minus_measured": {"volume": -0.19, "a": -0.037, "c": -0.036}, "volume_above_measured_percent": -1.6, "magnetic_order": "antiferromagnetic", "vCPU_hours": 66, "longest_run": "Our DFT code, r²SCAN+D3 single point (32 atoms, 96 k-points, spin-polarised, light settings): 16 min on 16 vCPUs (Intel Xeon)"}, {"method": "r²SCAN+D4", "program": "our DFT code", "values": {"volume": 12.03, "a": 9.133, "c": 4.615}, "minus_measured": {"volume": -0.15, "a": -0.037, "c": -0.021}, "volume_above_measured_percent": -1.3, "magnetic_order": "antiferromagnetic", "vCPU_hours": 61, "longest_run": "Our DFT code, r²SCAN+D4 single point, with its SCF unconverged (16 atoms, 160 k-points, spin-polarised, light settings): 14 min on 4 vCPUs (Intel Xeon)"}, {"method": "r²SCAN+rVV10", "program": "our DFT code", "values": {"volume": 12.07, "a": 9.143, "c": 4.621}, "minus_measured": {"volume": -0.11, "a": -0.027, "c": -0.015}, "volume_above_measured_percent": -0.9, "magnetic_order": "antiferromagnetic", "vCPU_hours": 45, "longest_run": "Our DFT code, r²SCAN+rVV10 single point (16 atoms, 160 k-points, spin-polarised, light settings): 9.4 min on 16 vCPUs (Intel Xeon)"}, {"method": "r²SCAN-L", "program": "VASP 6.6.1", "values": {"volume": 11.81, "a": 9.074, "c": 4.588}, "minus_measured": {"volume": -0.37, "a": -0.096, "c": -0.048}, "volume_above_measured_percent": -3.1, "magnetic_order": "antiferromagnetic"}, {"method": "SCAN", "program": "VASP 6.6.1", "values": {"volume": 12.14, "a": 9.156, "c": 4.635}, "minus_measured": {"volume": -0.04, "a": -0.014, "c": -0.001}, "volume_above_measured_percent": -0.3, "magnetic_order": "antiferromagnetic, undecided"}], "hybrid functionals": [{"method": "B3LYP", "program": "our DFT code", "values": {"volume": 13.91}, "minus_measured": {"volume": 1.73}, "volume_above_measured_percent": 14.2, "magnetic_order": "ferrimagnetic", "vCPU_hours": 117, "H100_GPU_hours": 0.25, "longest_run": "Our DFT code, B3LYP relaxation (16 atoms, 81 k-points, spin-polarised, 16 steps): 85 min on 16 vCPUs (AMD EPYC)", "notes_on_the_results": {"notes": ["Its relaxed structure has space group C2/m."]}}, {"method": "HSE06", "program": "our DFT code", "values": {"volume": 13.56, "a": 9.645, "c": 4.664}, "minus_measured": {"volume": 1.38, "a": 0.475, "c": 0.028}, "volume_above_measured_percent": 11.3, "magnetic_order": "antiferromagnetic", "vCPU_hours": 117, "H100_GPU_hours": 0.25, "longest_run": "Our DFT code, HSE06 relaxation (16 atoms, 81 k-points, spin-polarised, 13 steps): 2.3 h on 16 vCPUs (Intel Xeon)"}, {"method": "HSE06+D3", "program": "our DFT code", "values": {"volume": 12.77}, "minus_measured": {"volume": 0.59}, "volume_above_measured_percent": 4.8, "magnetic_order": "ferrimagnetic", "vCPU_hours": 144, "longest_run": "Our DFT code, HSE06+D3 relaxation (16 atoms, 81 k-points, spin-polarised, 27 steps): 5.0 h on 16 vCPUs (Intel Xeon)", "notes_on_the_results": {"notes": ["Its relaxed structure has space group Fmmm, to within 0.1 Å."]}}, {"method": "HSEsol", "program": "our DFT code", "values": {"volume": 13.03}, "minus_measured": {"volume": 0.85}, "volume_above_measured_percent": 7.0, "magnetic_order": "ferrimagnetic", "vCPU_hours": 108, "H100_GPU_hours": 0.25, "longest_run": "Our DFT code, HSEsol relaxation (16 atoms, 81 k-points, spin-polarised, 23 steps): 88 min on 16 vCPUs (AMD EPYC)", "notes_on_the_results": {"notes": ["Its relaxed structure has space group C2/m."]}}, {"method": "PBE0", "program": "our DFT code", "values": {"volume": 13.52, "a": 9.608, "c": 4.686}, "minus_measured": {"volume": 1.34, "a": 0.438, "c": 0.05}, "volume_above_measured_percent": 11.0, "magnetic_order": "antiferromagnetic", "vCPU_hours": 99, "H100_GPU_hours": 0.25, "longest_run": "Our DFT code, PBE0 relaxation (16 atoms, 81 k-points, spin-polarised, 10 steps): 67 min on 16 vCPUs (AMD EPYC)"}, {"method": "r²SCAN0", "program": "our DFT code", "values": {"volume": 14.99, "a": 9.569, "c": 5.239}, "minus_measured": {"volume": 2.81, "a": 0.399, "c": 0.603}, "volume_above_measured_percent": 23.1, "magnetic_order": "ferrimagnetic", "vCPU_hours": 125, "H100_GPU_hours": 0.25, "longest_run": "Our DFT code, r²SCAN0 relaxation (16 atoms, 81 k-points, spin-polarised, 10 steps): 65 min on 16 vCPUs (AMD EPYC)"}, {"method": "r²SCANh", "program": "our DFT code", "values": {"volume": 12.87, "a": 9.362, "c": 4.698}, "minus_measured": {"volume": 0.69, "a": 0.192, "c": 0.062}, "volume_above_measured_percent": 5.6, "magnetic_order": "antiferromagnetic", "vCPU_hours": 89, "H100_GPU_hours": 0.25, "longest_run": "Our DFT code, r²SCANh relaxation (16 atoms, 81 k-points, spin-polarised, 10 steps): 41 min on 16 vCPUs (AMD EPYC)"}]}, "without_a_value": [{"methods": ["r²SCAN in ABINIT"], "why": "It gave no result. It was stopped before it finished."}, {"methods": ["PBE+U in our DFT code"], "why": "Our set-up doesn't run it: PBE+U's Hubbard U and elements' energies were fitted to oxides, and don't hold in an alloy."}, {"methods": ["OFR2 in VASP"], "why": "It gave no result. The electrons settled in another state when the bands were calculated."}]}